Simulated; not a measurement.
{"formula": "KI", "space_group": "Fm-3m", "property": "formation and cohesive energy", "units": {"formation energy": "eV per atom", "cohesive energy": "eV per atom"}, "notes": ["A measured enthalpy of formation is usually for about 298 K, and from the elements in their standard states. It includes zero-point motion and the heat that the compound and its elements take up from 0 K, which a calculated formation energy leaves out.", "The measured volume is a single paper's, mostly at room temperature, and other papers' can differ from it by 1 or 2%.", "The starting structure is a measured one from the Crystallography Open Database, with 2 atoms in the primitive cell.", "A method without structure_from relaxed the crystal itself. Its time sums all of its runs on this crystal, with any search of magnetic orders. A method with structure_from starts from that ground state, whose runs its time leaves out, and so does one with relaxed_again_from, which then relaxes the crystal by its own method. Runs on elements and free atoms, which many crystals share, are mostly left out too. Machines differ, so like runs' times can differ severalfold. K-points are counted before symmetry."], "measured": [{"quantity": "enthalpy of formation", "value": -1.698, "conditions": "at 298 K, taken here to be of the form with space group Fm-3m", "source": "quoted by Brewer, UCRL-9952, 1961"}, {"quantity": "cohesive energy", "value": 2.71, "conditions": "as an enthalpy, which we made from the first enthalpy of formation above and the elements' measured enthalpies of atomisation at 298 K", "source": "for the elements, Cox et al., CODATA Key Values for Thermodynamics, 1989", "remark": "Vibrations, and the free atoms' spin–orbit coupling, usually put such a value below the cohesive energy that is calculated without them, most of all with light or with heavy elements."}], "calculated": {"the local density approximation": [{"method": "LDA", "program": "our DFT code", "notes": ["Its PAW files were made for PBE, and in tests two programs' LDA formation energies typically differed by 0.01 eV per atom, and by 0.02 in oxides."], "values": {"formation energy": -1.494}, "minus_measured": {"formation energy": 0.204}, "volume_above_measured_percent": -10.2, "vCPU_hours": 0.0089, "longest_run": "Our DFT code, LDA relaxation (2 atoms, 5×5×5 k-mesh, 6 steps): 3 s on 4 vCPUs (Intel Xeon)"}], "GGAs": [{"method": "AM05", "program": "VASP 6.6.1", "values": {"formation energy": -1.46}, "minus_measured": {"formation energy": 0.238}, "volume_above_measured_percent": 3.5}, {"method": "BLYP", "program": "our DFT code", "values": {"formation energy": -1.594}, "minus_measured": {"formation energy": 0.104}, "volume_above_measured_percent": 11.7, "vCPU_hours": 0.01, "longest_run": "Our DFT code, BLYP relaxation (2 atoms, 5×5×5 k-mesh, 7 steps): 3 s on 4 vCPUs (Intel Xeon)"}, {"method": "PBE", "program": "VASP 6.6.1", "values": {"formation energy": -1.5}, "minus_measured": {"formation energy": 0.198}, "volume_above_measured_percent": 4.9}, {"method": "PBE", "program": "our DFT code", "values": {"formation energy": -1.503}, "minus_measured": {"formation energy": 0.195}, "volume_above_measured_percent": 5.0, "vCPU_hours": 0.026, "longest_run": "Our DFT code, PBE relaxation (2 atoms, 432 k-points, 2 steps): 11 s on 4 vCPUs (Intel Xeon)"}, {"method": "PBEsol", "program": "our DFT code", "values": {"formation energy": -1.47}, "minus_measured": {"formation energy": 0.228}, "volume_above_measured_percent": -2.5, "vCPU_hours": 0.0089, "longest_run": "Our DFT code, PBEsol single point (2 atoms, 5×5×5 k-mesh, spin-polarised): 2 s on 4 vCPUs (Intel Xeon)"}, {"method": "PBEsol", "program": "VASP 6.6.1", "values": {"formation energy": -1.467}, "minus_measured": {"formation energy": 0.231}, "volume_above_measured_percent": -2.6}, {"method": "revPBE", "program": "our DFT code", "values": {"formation energy": -1.501}, "minus_measured": {"formation energy": 0.197}, "volume_above_measured_percent": 14.5, "vCPU_hours": 0.011, "longest_run": "Our DFT code, revPBE relaxation (2 atoms, 5×5×5 k-mesh, 8 steps): 4 s on 4 vCPUs (Intel Xeon)"}, {"method": "RPBE", "program": "our DFT code", "values": {"formation energy": -1.506}, "minus_measured": {"formation energy": 0.192}, "volume_above_measured_percent": 16.1, "vCPU_hours": 0.011, "longest_run": "Our DFT code, RPBE relaxation (2 atoms, 5×5×5 k-mesh, 6 steps): 3 s on 4 vCPUs (Intel Xeon)"}], "GGAs with dispersion forces": [{"method": "BEEF-vdW", "program": "VASP 6.6.1", "values": {"formation energy": -1.567}, "minus_measured": {"formation energy": 0.131}, "volume_above_measured_percent": 7.7}, {"method": "optB86b-vdW", "program": "VASP 6.6.1", "values": {"formation energy": -1.54}, "minus_measured": {"formation energy": 0.158}, "volume_above_measured_percent": -2.2}, {"method": "optB88-vdW", "program": "VASP 6.6.1", "values": {"formation energy": -1.587}, "minus_measured": {"formation energy": 0.111}, "volume_above_measured_percent": -2.1}, {"method": "PBE+D3", "program": "our DFT code", "values": {"formation energy": -1.522}, "minus_measured": {"formation energy": 0.176}, "volume_above_measured_percent": -2.6, "vCPU_hours": 0.028, "longest_run": "Our DFT code, PBE+D3 relaxation (2 atoms, 432 k-points, 2 steps): 12 s on 4 vCPUs (Intel Xeon)"}, {"method": "rev-vdW-DF2", "program": "VASP 6.6.1", "values": {"formation energy": -1.525}, "minus_measured": {"formation energy": 0.173}, "volume_above_measured_percent": -1.7}, {"method": "revPBE+D3", "program": "our DFT code", "values": {"formation energy": -1.538}, "minus_measured": {"formation energy": 0.16}, "volume_above_measured_percent": -1.2, "vCPU_hours": 0.01, "longest_run": "Our DFT code, revPBE+D3 single point (2 atoms, 5×5×5 k-mesh, spin-polarised): 2 s on 4 vCPUs (Intel Xeon)"}, {"method": "rVV10", "program": "VASP 6.6.1", "values": {"formation energy": -1.519}, "minus_measured": {"formation energy": 0.179}, "volume_above_measured_percent": -2.3}, {"method": "vdW-DF-cx", "program": "VASP 6.6.1", "values": {"formation energy": -1.516}, "minus_measured": {"formation energy": 0.182}, "volume_above_measured_percent": -0.4}, {"method": "vdW-DF2", "program": "VASP 6.6.1", "values": {"formation energy": -1.628}, "minus_measured": {"formation energy": 0.07}, "volume_above_measured_percent": 4.2}, {"method": "vdW-DF3-opt2", "program": "VASP 6.6.1", "values": {"formation energy": -1.519}, "minus_measured": {"formation energy": 0.179}, "volume_above_measured_percent": -3.4}], "meta-GGAs": [{"method": "LAK", "program": "VASP 6.6.1", "values": {"formation energy": -1.672}, "minus_measured": {"formation energy": 0.026}, "volume_above_measured_percent": -0.7}, {"method": "MS2", "program": "VASP 6.6.1", "values": {"formation energy": -1.57}, "minus_measured": {"formation energy": 0.128}, "volume_above_measured_percent": 0.9}, {"method": "revTPSS", "program": "VASP 6.6.1", "notes": ["In our tests this functional took one or more elements, which it isn't run on, to energies that seem too low by over 0.1 eV per atom. A compound could do the same."], "values": {"formation energy": -1.56}, "minus_measured": {"formation energy": 0.138}, "volume_above_measured_percent": 4.2}, {"method": "r²SCAN", "program": "our DFT code", "values": {"formation energy": -1.71, "cohesive energy": 2.76}, "minus_measured": {"formation energy": -0.012, "cohesive energy": 0.05}, "volume_above_measured_percent": 1.1, "vCPU_hours": 0.013, "longest_run": "Our DFT code, r²SCAN single point (2 atoms, 5×5×5 k-mesh, spin-polarised): 5 s on 4 vCPUs (Intel Xeon Platinum 8488C)"}, {"method": "r²SCAN", "program": "VASP 6.6.1", "values": {"formation energy": -1.71, "cohesive energy": 2.76}, "minus_measured": {"formation energy": -0.012, "cohesive energy": 0.05}, "volume_above_measured_percent": 1.0}, {"method": "r²SCAN", "program": "ABINIT 10.8.3", "values": {"formation energy": -1.712}, "minus_measured": {"formation energy": -0.014}, "volume_above_measured_percent": 1.4}, {"method": "r²SCAN+D3", "program": "our DFT code", "values": {"formation energy": -1.723}, "minus_measured": {"formation energy": -0.025}, "volume_above_measured_percent": -2.0, "vCPU_hours": 0.014, "longest_run": "Our DFT code, r²SCAN+D3 relaxation (2 atoms, 5×5×5 k-mesh, 5 steps): 4 s on 4 vCPUs (Intel Xeon)"}, {"method": "r²SCAN+D4", "program": "our DFT code", "values": {"formation energy": -1.698}, "minus_measured": {"formation energy": 0.0}, "volume_above_measured_percent": -0.5, "vCPU_hours": 0.012, "longest_run": "Our DFT code, r²SCAN+D4 single point (2 atoms, 5×5×5 k-mesh, spin-polarised): 3 s on 4 vCPUs (Intel Xeon)"}, {"method": "r²SCAN+rVV10", "program": "our DFT code", "values": {"formation energy": -1.694, "cohesive energy": 2.88}, "minus_measured": {"formation energy": 0.004, "cohesive energy": 0.17}, "volume_above_measured_percent": -2.5, "vCPU_hours": 0.041, "longest_run": "Our DFT code, r²SCAN+rVV10 relaxation (2 atoms, 5×5×5 k-mesh, 5 steps): 9 s on 4 vCPUs (Intel Xeon)"}, {"method": "r²SCAN-L", "program": "VASP 6.6.1", "notes": ["In our tests this functional took one or more elements, which it isn't run on, to energies that seem too low by over 0.1 eV per atom. A compound could do the same."], "values": {"formation energy": -1.641}, "minus_measured": {"formation energy": 0.057}, "volume_above_measured_percent": -1.1}, {"method": "SCAN", "program": "VASP 6.6.1", "values": {"formation energy": -1.674}, "minus_measured": {"formation energy": 0.024}, "volume_above_measured_percent": -0.6}, {"method": "r²SCAN+rVV10, corrected for spin–orbit coupling", "program": "our DFT code", "structure_from": "r²SCAN+rVV10", "spin_orbit_shift_from": {"formation energy": "r²SCAN+rVV10+SOC in our DFT code"}, "values": {"formation energy": -1.679}, "minus_measured": {"formation energy": 0.019}, "vCPU_hours": 0.031, "longest_run": "Our DFT code, r²SCAN+rVV10+SOC single point with band energies (2 atoms, 4×4×4 k-mesh, with a search for the band edges over many further k-points): 20 s on 4 vCPUs (Intel Xeon)"}, {"method": "r²SCAN, corrected for spin–orbit coupling", "program": "our DFT code", "structure_from": "r²SCAN", "spin_orbit_shift_from": {"formation energy": "r²SCAN+SOC in our DFT code"}, "values": {"formation energy": -1.695}, "minus_measured": {"formation energy": 0.003}, "vCPU_hours": 0.013, "longest_run": "Our DFT code, r²SCAN+SOC single point with band energies (2 atoms, 4×4×4 k-mesh, with a search for the band edges over many further k-points): 7 s on 4 vCPUs (Intel Xeon)"}], "hybrid functionals": [{"method": "B3LYP", "program": "our DFT code", "values": {"formation energy": -1.719}, "minus_measured": {"formation energy": -0.021}, "volume_above_measured_percent": 8.4, "vCPU_hours": 0.072, "longest_run": "Our DFT code, B3LYP relaxation (2 atoms, 3×3×3 k-mesh, 5 steps): 8 s on 16 vCPUs (Intel Xeon)"}, {"method": "HSE06", "program": "our DFT code", "values": {"formation energy": -1.63}, "minus_measured": {"formation energy": 0.068}, "volume_above_measured_percent": 3.7, "vCPU_hours": 0.084, "longest_run": "Our DFT code, HSE06 relaxation (2 atoms, 3×3×3 k-mesh, 4 steps): 8 s on 16 vCPUs (Intel Xeon)"}, {"method": "HSE06", "program": "VASP 6.6.1", "values": {"formation energy": -1.633}, "minus_measured": {"formation energy": 0.065}, "volume_above_measured_percent": 3.5}, {"method": "HSE06+D3", "program": "our DFT code", "values": {"formation energy": -1.674}, "minus_measured": {"formation energy": 0.024}, "volume_above_measured_percent": -6.6, "vCPU_hours": 0.13, "longest_run": "Our DFT code, HSE06+D3 relaxation (2 atoms, 4×4×4 k-mesh, 4 steps): 17 s on 16 vCPUs (Intel Xeon)"}, {"method": "HSEsol", "program": "our DFT code", "values": {"formation energy": -1.616}, "minus_measured": {"formation energy": 0.082}, "volume_above_measured_percent": -1.8, "vCPU_hours": 0.084, "longest_run": "Our DFT code, HSEsol relaxation (2 atoms, 3×3×3 k-mesh, 4 steps): 12 s on 16 vCPUs (Intel Xeon)"}, {"method": "PBE0", "program": "our DFT code", "values": {"formation energy": -1.646}, "minus_measured": {"formation energy": 0.052}, "volume_above_measured_percent": 3.5, "vCPU_hours": 0.12, "longest_run": "Our DFT code, PBE0 relaxation (2 atoms, 3×3×3 k-mesh, 4 steps): 19 s on 16 vCPUs (Intel Xeon)"}, {"method": "r²SCAN0", "program": "our DFT code", "values": {"formation energy": -1.774}, "minus_measured": {"formation energy": -0.076}, "volume_above_measured_percent": 1.0, "vCPU_hours": 0.051, "longest_run": "Our DFT code, r²SCAN single point (2 atoms, 5×5×5 k-mesh, spin-polarised): 5 s on 4 vCPUs (Intel Xeon Platinum 8488C)"}, {"method": "r²SCANh", "program": "our DFT code", "values": {"formation energy": -1.738}, "minus_measured": {"formation energy": -0.04}, "volume_above_measured_percent": 1.1, "vCPU_hours": 0.046, "longest_run": "Our DFT code, r²SCAN single point (2 atoms, 5×5×5 k-mesh, spin-polarised): 5 s on 4 vCPUs (Intel Xeon Platinum 8488C)"}, {"method": "HSE06, corrected for spin–orbit coupling", "program": "our DFT code", "structure_from": "HSE06", "spin_orbit_shift_from": {"formation energy": "r²SCAN+SOC in our DFT code"}, "values": {"formation energy": -1.616}, "minus_measured": {"formation energy": 0.082}, "vCPU_hours": 0.051, "longest_run": "Our DFT code, HSE06+SOC single point (2 atoms, 4×4×4 k-mesh): 9 s on 16 vCPUs (Intel Xeon)"}]}, "without_a_value": [{"methods": ["OFR2 in VASP"], "why": "Our set-up doesn't run it."}]}